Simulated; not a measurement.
{"formula": "HgF", "space_group": "I4/mmm", "property": "cell", "units": {"volume": "Å³ per atom", "a": "Å", "c": "Å"}, "notes": ["The measured volume is a single paper's, mostly at room temperature, and other papers' can differ from it by 1 or 2%.", "A calculated cell leaves out zero-point and thermal expansion, unless its method names them.", "The starting structure is a measured one from the Crystallography Open Database, with 4 atoms in the primitive cell.", "A method without structure_from relaxed the crystal itself. Its time sums all of its runs on this crystal, with any search of magnetic orders. A method with structure_from starts from that ground state, whose runs its time leaves out, and so does one with relaxed_again_from, which then relaxes the crystal by its own method. Runs on elements and free atoms, which many crystals share, are mostly left out too. Machines differ, so like runs' times can differ severalfold. K-points are counted before symmetry."], "notes_on_several_methods": [{"methods": ["MACE-MPA-0 (a learned potential that was trained on PBE), at its own relaxed structure and not DFT's", "PET-MAD (a learned potential that was trained on r²SCAN), at its own relaxed structure and not DFT's", "PET-OMat (a learned potential that was trained on PBE), at its own relaxed structure and not DFT's", "PET-OMATPES (a learned potential that was trained on r²SCAN), at its own relaxed structure and not DFT's"], "note": "If its parts are held together only weakly, the volume can be far off, since the energy then changes little with the gaps between them and no potential has dispersion."}], "measured": [{"quantity": "volume", "value": 18.25, "conditions": "at an unlisted temperature", "source": "Wyckoff, Crystal Structures, volume 1, 1963; COD 9008977"}, {"quantity": "a", "value": 3.66, "conditions": "at an unlisted temperature", "source": "Wyckoff, Crystal Structures, volume 1, 1963; COD 9008977"}, {"quantity": "c", "value": 10.9, "conditions": "at an unlisted temperature", "source": "Wyckoff, Crystal Structures, volume 1, 1963; COD 9008977"}], "calculated": {"learned potentials": [{"method": "MACE-MPA-0 (a learned potential that was trained on PBE), at its own relaxed structure and not DFT's", "program": "UPET 0.3.1; MACE 0.3.16; ASE 3.30", "calculation": "a look by learned potentials", "values": {"volume": 21.31}, "minus_measured": {"volume": 3.06}, "vCPU_hours": 0.43, "longest_run": "The learned potentials MACE-MPA-0, PET-MAD, PET-OMat and PET-OMATPES, relaxation in each (6 atoms): 57 s on 4 vCPUs (Intel Xeon)", "time_is_shared_with": ["PET-MAD", "PET-OMATPES", "PET-OMat"]}, {"method": "PET-MAD (a learned potential that was trained on r²SCAN), at its own relaxed structure and not DFT's", "program": "UPET 0.3.1; MACE 0.3.16; ASE 3.30", "calculation": "a look by learned potentials", "values": {"volume": 18.7}, "minus_measured": {"volume": 0.45}, "vCPU_hours": 0.43, "longest_run": "The learned potentials MACE-MPA-0, PET-MAD, PET-OMat and PET-OMATPES, relaxation in each (6 atoms): 57 s on 4 vCPUs (Intel Xeon)", "time_is_shared_with": ["PET-OMATPES", "PET-OMat", "MACE-MPA-0"]}, {"method": "PET-OMat (a learned potential that was trained on PBE), at its own relaxed structure and not DFT's", "program": "UPET 0.3.1; MACE 0.3.16; ASE 3.30", "calculation": "a look by learned potentials", "values": {"volume": 20.31}, "minus_measured": {"volume": 2.06}, "vCPU_hours": 0.43, "longest_run": "The learned potentials MACE-MPA-0, PET-MAD, PET-OMat and PET-OMATPES, relaxation in each (6 atoms): 57 s on 4 vCPUs (Intel Xeon)", "time_is_shared_with": ["PET-MAD", "PET-OMATPES", "MACE-MPA-0"]}, {"method": "PET-OMATPES (a learned potential that was trained on r²SCAN), at its own relaxed structure and not DFT's", "program": "UPET 0.3.1; MACE 0.3.16; ASE 3.30", "calculation": "a look by learned potentials", "values": {"volume": 18.37}, "minus_measured": {"volume": 0.12}, "vCPU_hours": 0.43, "longest_run": "The learned potentials MACE-MPA-0, PET-MAD, PET-OMat and PET-OMATPES, relaxation in each (6 atoms): 57 s on 4 vCPUs (Intel Xeon)", "time_is_shared_with": ["PET-MAD", "PET-OMat", "MACE-MPA-0"]}], "the local density approximation": [{"method": "LDA", "program": "our DFT code", "values": {"volume": 17.01, "a": 3.536, "c": 10.886}, "minus_measured": {"volume": -1.24, "a": -0.124, "c": -0.014}, "volume_above_measured_percent": -6.8, "vCPU_hours": 0.02, "longest_run": "Our DFT code, LDA single point with band energies (4 atoms, 147 k-points, bands at 14 k-points): 6 s on 4 vCPUs (Intel Xeon)"}], "GGAs": [{"method": "AM05", "program": "VASP 6.6.1", "values": {"volume": 19.52, "a": 3.802, "c": 10.8}, "minus_measured": {"volume": 1.27, "a": 0.142, "c": -0.1}, "volume_above_measured_percent": 6.9}, {"method": "BLYP", "program": "our DFT code", "caution": "Some of these results are doubtful; see the notes after them.", "values": {"volume": 22.21, "a": 4.028, "c": 10.947}, "minus_measured": {"volume": 3.96, "a": 0.368, "c": 0.047}, "volume_above_measured_percent": 21.7, "vCPU_hours": 0.029, "longest_run": "Our DFT code, BLYP relaxation (4 atoms, 512 k-points, 2 steps): 8 s on 4 vCPUs (Intel Xeon)", "notes_on_the_results": {"notes": ["Its layers, chains or molecules are all but unbound in this functional, so its volume probably depends on where the relaxation stopped."]}}, {"method": "PBE", "program": "VASP 6.6.1", "values": {"volume": 20.68, "a": 3.896, "c": 10.899}, "minus_measured": {"volume": 2.43, "a": 0.236, "c": -0.001}, "volume_above_measured_percent": 13.3}, {"method": "PBE", "program": "our DFT code", "values": {"volume": 20.66, "a": 3.895, "c": 10.894}, "minus_measured": {"volume": 2.41, "a": 0.235, "c": -0.006}, "volume_above_measured_percent": 13.2, "vCPU_hours": 0.017, "longest_run": "Our DFT code, PBE relaxation (4 atoms, 147 k-points, 8 steps): 4 s on 4 vCPUs (AMD EPYC)"}, {"method": "PBEsol", "program": "our DFT code", "values": {"volume": 18.41, "a": 3.679, "c": 10.879}, "minus_measured": {"volume": 0.16, "a": 0.019, "c": -0.021}, "volume_above_measured_percent": 0.9, "vCPU_hours": 0.021, "longest_run": "Our DFT code, PBEsol single point with band energies (4 atoms, 147 k-points, bands at 12 k-points): 6 s on 4 vCPUs (Intel Xeon)"}, {"method": "PBEsol", "program": "VASP 6.6.1", "values": {"volume": 18.44, "a": 3.681, "c": 10.884}, "minus_measured": {"volume": 0.19, "a": 0.021, "c": -0.016}, "volume_above_measured_percent": 1.0}, {"method": "revPBE", "program": "our DFT code", "caution": "Some of these results are doubtful; see the notes after them.", "values": {"volume": 24.04, "a": 4.209, "c": 10.857}, "minus_measured": {"volume": 5.79, "a": 0.549, "c": -0.043}, "volume_above_measured_percent": 31.7, "vCPU_hours": 0.021, "longest_run": "Our DFT code, revPBE relaxation (4 atoms, 147 k-points, 9 steps): 4 s on 4 vCPUs (AMD EPYC)", "notes_on_the_results": {"notes": ["Its layers, chains or molecules are all but unbound in this functional, so its volume probably depends on where the relaxation stopped."]}}, {"method": "RPBE", "program": "our DFT code", "caution": "Some of these results are doubtful; see the notes after them.", "values": {"volume": 25.46, "a": 4.328, "c": 10.875}, "minus_measured": {"volume": 7.21, "a": 0.668, "c": -0.025}, "volume_above_measured_percent": 39.5, "vCPU_hours": 0.027, "longest_run": "Our DFT code, RPBE relaxation (4 atoms, 400 k-points, 2 steps): 8 s on 4 vCPUs (Intel Xeon)", "notes_on_the_results": {"notes": ["Its layers, chains or molecules are all but unbound in this functional, so its volume probably depends on where the relaxation stopped."]}}], "GGAs with dispersion forces": [{"method": "BEEF-vdW", "program": "VASP 6.6.1", "values": {"volume": 22.2, "a": 4.026, "c": 10.955}, "minus_measured": {"volume": 3.95, "a": 0.366, "c": 0.055}, "volume_above_measured_percent": 21.6}, {"method": "optB86b-vdW", "program": "VASP 6.6.1", "values": {"volume": 18.82, "a": 3.704, "c": 10.973}, "minus_measured": {"volume": 0.57, "a": 0.044, "c": 0.073}, "volume_above_measured_percent": 3.1}, {"method": "optB88-vdW", "program": "VASP 6.6.1", "values": {"volume": 19.08, "a": 3.725, "c": 11.002}, "minus_measured": {"volume": 0.83, "a": 0.065, "c": 0.102}, "volume_above_measured_percent": 4.5}, {"method": "PBE+D3", "program": "our DFT code", "values": {"volume": 19.24, "a": 3.751, "c": 10.942}, "minus_measured": {"volume": 0.99, "a": 0.091, "c": 0.042}, "volume_above_measured_percent": 5.4, "vCPU_hours": 0.018, "longest_run": "Our DFT code, PBE+D3 single point with band energies (4 atoms, 147 k-points, bands at 12 k-points): 4 s on 4 vCPUs (Intel Xeon)"}, {"method": "rev-vdW-DF2", "program": "VASP 6.6.1", "values": {"volume": 19.04, "a": 3.727, "c": 10.964}, "minus_measured": {"volume": 0.79, "a": 0.067, "c": 0.064}, "volume_above_measured_percent": 4.3}, {"method": "revPBE+D3", "program": "our DFT code", "values": {"volume": 19.67, "a": 3.792, "c": 10.942}, "minus_measured": {"volume": 1.42, "a": 0.132, "c": 0.042}, "volume_above_measured_percent": 7.7, "vCPU_hours": 0.02, "longest_run": "Our DFT code, revPBE+D3 relaxation (4 atoms, 147 k-points, 8 steps): 4 s on 4 vCPUs (AMD EPYC)"}, {"method": "rVV10", "program": "VASP 6.6.1", "values": {"volume": 19.0, "a": 3.697, "c": 11.124}, "minus_measured": {"volume": 0.75, "a": 0.037, "c": 0.224}, "volume_above_measured_percent": 4.1}, {"method": "vdW-DF-cx", "program": "VASP 6.6.1", "values": {"volume": 18.57, "a": 3.685, "c": 10.939}, "minus_measured": {"volume": 0.32, "a": 0.025, "c": 0.039}, "volume_above_measured_percent": 1.7}, {"method": "vdW-DF2", "program": "VASP 6.6.1", "values": {"volume": 20.99, "a": 3.878, "c": 11.165}, "minus_measured": {"volume": 2.74, "a": 0.218, "c": 0.265}, "volume_above_measured_percent": 15.0}, {"method": "vdW-DF3-opt2", "program": "VASP 6.6.1", "values": {"volume": 18.77, "a": 3.699, "c": 10.971}, "minus_measured": {"volume": 0.52, "a": 0.039, "c": 0.071}, "volume_above_measured_percent": 2.8}], "meta-GGAs": [{"method": "LAK", "program": "VASP 6.6.1", "values": {"volume": 19.28, "a": 3.728, "c": 11.098}, "minus_measured": {"volume": 1.03, "a": 0.068, "c": 0.198}, "volume_above_measured_percent": 5.6}, {"method": "MS2", "program": "VASP 6.6.1", "values": {"volume": 18.49, "a": 3.68, "c": 10.923}, "minus_measured": {"volume": 0.24, "a": 0.02, "c": 0.023}, "volume_above_measured_percent": 1.3}, {"method": "OFR2", "program": "VASP 6.6.1", "values": {"volume": 18.23, "a": 3.654, "c": 10.92}, "minus_measured": {"volume": -0.02, "a": -0.006, "c": 0.02}, "volume_above_measured_percent": -0.1}, {"method": "r²SCAN", "program": "our DFT code", "values": {"volume": 18.48, "a": 3.67, "c": 10.973}, "minus_measured": {"volume": 0.23, "a": 0.01, "c": 0.073}, "volume_above_measured_percent": 1.2, "vCPU_hours": 0.023, "longest_run": "Our DFT code, r²SCAN relaxation (4 atoms, 147 k-points, 7 steps): 4 s on 4 vCPUs (AMD EPYC)"}, {"method": "r²SCAN", "program": "VASP 6.6.1", "values": {"volume": 18.5, "a": 3.673, "c": 10.969}, "minus_measured": {"volume": 0.25, "a": 0.013, "c": 0.069}, "volume_above_measured_percent": 1.4}, {"method": "r²SCAN", "program": "ABINIT 10.8.3", "values": {"volume": 18.46, "a": 3.66, "c": 11.027}, "minus_measured": {"volume": 0.21, "a": 0.0, "c": 0.127}, "volume_above_measured_percent": 1.2}, {"method": "r²SCAN+D3", "program": "our DFT code", "values": {"volume": 18.06, "a": 3.626, "c": 10.989}, "minus_measured": {"volume": -0.19, "a": -0.034, "c": 0.089}, "volume_above_measured_percent": -1.1, "vCPU_hours": 0.029, "longest_run": "Our DFT code, r²SCAN+D3 relaxation (4 atoms, 512 k-points, 3 steps): 11 s on 4 vCPUs (Intel Xeon)"}, {"method": "r²SCAN+D4", "program": "our DFT code", "values": {"volume": 18.16, "a": 3.636, "c": 10.986}, "minus_measured": {"volume": -0.09, "a": -0.024, "c": 0.086}, "volume_above_measured_percent": -0.5, "vCPU_hours": 0.019, "longest_run": "Our DFT code, r²SCAN+D4 relaxation (4 atoms, 147 k-points, 7 steps): 4 s on 4 vCPUs (AMD EPYC)"}, {"method": "r²SCAN+rVV10", "program": "our DFT code", "values": {"volume": 17.77, "a": 3.592, "c": 11.017}, "minus_measured": {"volume": -0.48, "a": -0.068, "c": 0.117}, "volume_above_measured_percent": -2.6, "vCPU_hours": 0.024, "longest_run": "Our DFT code, r²SCAN+rVV10 relaxation (4 atoms, 147 k-points, 9 steps): 5 s on 4 vCPUs (AMD EPYC)"}, {"method": "r²SCAN-L", "program": "VASP 6.6.1", "values": {"volume": 18.95, "a": 3.708, "c": 11.029}, "minus_measured": {"volume": 0.7, "a": 0.048, "c": 0.129}, "volume_above_measured_percent": 3.8}, {"method": "SCAN", "program": "VASP 6.6.1", "values": {"volume": 18.4, "a": 3.673, "c": 10.909}, "minus_measured": {"volume": 0.15, "a": 0.013, "c": 0.009}, "volume_above_measured_percent": 0.8}], "hybrid functionals": [{"method": "B3LYP", "program": "our DFT code", "values": {"volume": 21.02, "a": 3.925, "c": 10.912}, "minus_measured": {"volume": 2.77, "a": 0.265, "c": 0.012}, "volume_above_measured_percent": 15.1, "vCPU_hours": 0.14, "longest_run": "Our DFT code, B3LYP relaxation (4 atoms, 75 k-points, 8 steps): 12 s on 16 vCPUs (AMD EPYC)"}, {"method": "HSE06", "program": "our DFT code", "values": {"volume": 19.97, "a": 3.834, "c": 10.865}, "minus_measured": {"volume": 1.72, "a": 0.174, "c": -0.035}, "volume_above_measured_percent": 9.4, "vCPU_hours": 0.15, "longest_run": "Our DFT code, HSE06 relaxation (4 atoms, 75 k-points, 8 steps): 11 s on 16 vCPUs (AMD EPYC)"}, {"method": "HSE06", "program": "VASP 6.6.1", "values": {"volume": 20.0, "a": 3.838, "c": 10.861}, "minus_measured": {"volume": 1.75, "a": 0.178, "c": -0.039}, "volume_above_measured_percent": 9.6}, {"method": "HSE06+D3", "program": "our DFT code", "values": {"volume": 18.47, "a": 3.68, "c": 10.908}, "minus_measured": {"volume": 0.22, "a": 0.02, "c": 0.008}, "volume_above_measured_percent": 1.2, "vCPU_hours": 0.13, "longest_run": "Our DFT code, HSE06+D3 relaxation (4 atoms, 64 k-points, 8 steps): 13 s on 16 vCPUs (AMD EPYC)"}, {"method": "HSEsol", "program": "our DFT code", "values": {"volume": 18.25, "a": 3.667, "c": 10.861}, "minus_measured": {"volume": 0.0, "a": 0.007, "c": -0.039}, "volume_above_measured_percent": 0.0, "vCPU_hours": 0.2, "longest_run": "Our DFT code, HSEsol relaxation (4 atoms, 75 k-points, 7 steps): 28 s on 16 vCPUs (AMD EPYC)"}, {"method": "PBE0", "program": "our DFT code", "values": {"volume": 19.78, "a": 3.814, "c": 10.878}, "minus_measured": {"volume": 1.53, "a": 0.154, "c": -0.022}, "volume_above_measured_percent": 8.4, "vCPU_hours": 0.12, "longest_run": "Our DFT code, PBE0 relaxation (4 atoms, 75 k-points, 9 steps): 14 s on 16 vCPUs (AMD EPYC)"}, {"method": "r²SCAN0", "program": "our DFT code", "values": {"volume": 18.36, "a": 3.664, "c": 10.939}, "minus_measured": {"volume": 0.11, "a": 0.004, "c": 0.039}, "volume_above_measured_percent": 0.6, "vCPU_hours": 0.11, "longest_run": "Our DFT code, r²SCAN0 relaxation (4 atoms, 75 k-points, 8 steps): 11 s on 16 vCPUs (AMD EPYC)"}, {"method": "r²SCANh", "program": "our DFT code", "values": {"volume": 18.42, "a": 3.668, "c": 10.957}, "minus_measured": {"volume": 0.17, "a": 0.008, "c": 0.057}, "volume_above_measured_percent": 0.9, "vCPU_hours": 0.11, "longest_run": "Our DFT code, r²SCANh relaxation (4 atoms, 75 k-points, 6 steps): 10 s on 16 vCPUs (AMD EPYC)"}]}, "without_a_value": [{"methods": ["revTPSS in VASP"], "why": "It gave no result. The electrons did not reach self-consistency."}]}